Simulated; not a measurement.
{"formula": "RbH", "space_group": "Fm-3m", "property": "formation and cohesive energy", "units": {"formation energy": "eV per atom", "cohesive energy": "eV per atom"}, "notes": ["A measured enthalpy of formation is usually for about 298 K, and from the elements in their standard states. It includes zero-point motion and the heat that the compound and its elements take up from 0 K, which a calculated formation energy leaves out.", "The measured volume is a single paper's, mostly at room temperature, and other papers' can differ from it by 1 or 2%.", "The starting structure is a measured one, of the deuterated compound, from the Crystallography Open Database, with 2 atoms in the primitive cell.", "A method without structure_from relaxed the crystal itself. Its time sums all of its runs on this crystal, with any search of magnetic orders. A method with structure_from starts from that ground state, whose runs its time leaves out, and so does one with relaxed_again_from, which then relaxes the crystal by its own method. Runs on elements and free atoms, which many crystals share, are mostly left out too. Machines differ, so like runs' times can differ severalfold. K-points are counted before symmetry."], "measured": [{"quantity": "enthalpy of formation", "value": -0.271, "conditions": "at 298 K, from a table of recommended values, taken here to be of the form with space group Fm-3m", "source": "assessed by Wagman et al., NBS Technical Note 270-8, 1981"}, {"quantity": "cohesive energy", "value": 1.82, "conditions": "as an enthalpy, which we made from the first enthalpy of formation above and the elements' measured enthalpies of atomisation at 298 K", "source": "for the elements, Cox et al., CODATA Key Values for Thermodynamics, 1989", "remark": "Vibrations, and the free atoms' spin–orbit coupling, usually put such a value below the cohesive energy that is calculated without them, most of all with light or with heavy elements."}], "calculated": {"learned potentials": [{"method": "MACE-MPA-0 (a learned potential that was trained on PBE), at its own relaxed structure and not DFT's", "program": "UPET 0.3.1; MACE 0.3.16; ASE 3.30", "values": {"formation energy": -0.151}, "minus_measured": {"formation energy": 0.12}, "vCPU_hours": 0.26, "longest_run": "The learned potentials MACE-MPA-0, PET-MAD, PET-OMat and PET-OMATPES, relaxation in each (11 atoms): 36 s on 4 vCPUs (AMD EPYC)", "time_is_shared_with": ["PET-MAD", "PET-OMATPES", "PET-OMat"]}, {"method": "PET-MAD (a learned potential that was trained on r²SCAN), at its own relaxed structure and not DFT's", "program": "UPET 0.3.1; MACE 0.3.16; ASE 3.30", "values": {"formation energy": -0.265}, "minus_measured": {"formation energy": 0.006}, "vCPU_hours": 0.26, "longest_run": "The learned potentials MACE-MPA-0, PET-MAD, PET-OMat and PET-OMATPES, relaxation in each (11 atoms): 36 s on 4 vCPUs (AMD EPYC)", "time_is_shared_with": ["PET-OMATPES", "PET-OMat", "MACE-MPA-0"]}, {"method": "PET-OMat (a learned potential that was trained on PBE), at its own relaxed structure and not DFT's", "program": "UPET 0.3.1; MACE 0.3.16; ASE 3.30", "values": {"formation energy": -0.158}, "minus_measured": {"formation energy": 0.113}, "vCPU_hours": 0.26, "longest_run": "The learned potentials MACE-MPA-0, PET-MAD, PET-OMat and PET-OMATPES, relaxation in each (11 atoms): 36 s on 4 vCPUs (AMD EPYC)", "time_is_shared_with": ["PET-MAD", "PET-OMATPES", "MACE-MPA-0"]}, {"method": "PET-OMATPES (a learned potential that was trained on r²SCAN), at its own relaxed structure and not DFT's", "program": "UPET 0.3.1; MACE 0.3.16; ASE 3.30", "values": {"formation energy": -0.316}, "minus_measured": {"formation energy": -0.045}, "vCPU_hours": 0.26, "longest_run": "The learned potentials MACE-MPA-0, PET-MAD, PET-OMat and PET-OMATPES, relaxation in each (11 atoms): 36 s on 4 vCPUs (AMD EPYC)", "time_is_shared_with": ["PET-MAD", "PET-OMat", "MACE-MPA-0"]}], "the local density approximation": [{"method": "LDA", "program": "our DFT code", "notes": ["Its PAW files were made for PBE, and in tests two programs' LDA formation energies typically differed by 0.01 eV per atom, and by 0.02 in oxides."], "values": {"formation energy": -0.275}, "minus_measured": {"formation energy": -0.004}, "volume_above_measured_percent": -11.4, "vCPU_hours": 0.017, "longest_run": "Our DFT code, LDA single point (2 atoms, 6×6×6 k-mesh, spin-polarised): 3 s on 4 vCPUs (Intel Xeon)"}], "GGAs": [{"method": "AM05", "program": "VASP 6.6.1", "notes": ["H₂ and N₂ may have been run in smaller boxes in this functional, which moves their energies by about 4 and 3 meV per atom."], "values": {"formation energy": -0.128}, "minus_measured": {"formation energy": 0.143}, "volume_above_measured_percent": 0.3}, {"method": "BLYP", "program": "our DFT code", "values": {"formation energy": -0.214}, "minus_measured": {"formation energy": 0.057}, "volume_above_measured_percent": 5.8, "vCPU_hours": 0.019, "longest_run": "Our DFT code, BLYP single point (2 atoms, 6×6×6 k-mesh, spin-polarised): 4 s on 4 vCPUs (Intel Xeon)"}, {"method": "PBE", "program": "VASP 6.6.1", "values": {"formation energy": -0.159}, "minus_measured": {"formation energy": 0.112}, "volume_above_measured_percent": 1.3}, {"method": "PBE", "program": "our DFT code", "values": {"formation energy": -0.16}, "minus_measured": {"formation energy": 0.111}, "volume_above_measured_percent": 1.2, "vCPU_hours": 0.019, "longest_run": "Our DFT code, PBE single point (2 atoms, 6×6×6 k-mesh, spin-polarised): 4 s on 4 vCPUs (Intel Xeon)"}, {"method": "PBEsol", "program": "our DFT code", "values": {"formation energy": -0.185}, "minus_measured": {"formation energy": 0.086}, "volume_above_measured_percent": -4.9, "vCPU_hours": 0.019, "longest_run": "Our DFT code, PBEsol single point (2 atoms, 6×6×6 k-mesh, spin-polarised): 4 s on 4 vCPUs (Intel Xeon)"}, {"method": "PBEsol", "program": "VASP 6.6.1", "values": {"formation energy": -0.185}, "minus_measured": {"formation energy": 0.086}, "volume_above_measured_percent": -4.8}, {"method": "revPBE", "program": "our DFT code", "values": {"formation energy": -0.113}, "minus_measured": {"formation energy": 0.158}, "volume_above_measured_percent": 8.6, "vCPU_hours": 0.02, "longest_run": "Our DFT code, revPBE single point (2 atoms, 6×6×6 k-mesh, spin-polarised): 4 s on 4 vCPUs (Intel Xeon)"}, {"method": "RPBE", "program": "our DFT code", "values": {"formation energy": -0.114}, "minus_measured": {"formation energy": 0.157}, "volume_above_measured_percent": 10.4, "vCPU_hours": 0.018, "longest_run": "Our DFT code, RPBE single point (2 atoms, 6×6×6 k-mesh, spin-polarised): 4 s on 4 vCPUs (Intel Xeon)"}], "GGAs with dispersion forces": [{"method": "BEEF-vdW", "program": "VASP 6.6.1", "values": {"formation energy": -0.214}, "minus_measured": {"formation energy": 0.057}, "volume_above_measured_percent": 5.1}, {"method": "optB86b-vdW", "program": "VASP 6.6.1", "values": {"formation energy": -0.264}, "minus_measured": {"formation energy": 0.007}, "volume_above_measured_percent": -4.0}, {"method": "optB88-vdW", "program": "VASP 6.6.1", "values": {"formation energy": -0.298}, "minus_measured": {"formation energy": -0.027}, "volume_above_measured_percent": -4.4}, {"method": "PBE+D3", "program": "our DFT code", "values": {"formation energy": -0.225}, "minus_measured": {"formation energy": 0.046}, "volume_above_measured_percent": -4.3, "vCPU_hours": 0.021, "longest_run": "Our DFT code, PBE+D3 single point (2 atoms, 6×6×6 k-mesh, spin-polarised): 4 s on 4 vCPUs (Intel Xeon)"}, {"method": "rev-vdW-DF2", "program": "VASP 6.6.1", "values": {"formation energy": -0.241}, "minus_measured": {"formation energy": 0.03}, "volume_above_measured_percent": -3.1}, {"method": "revPBE+D3", "program": "our DFT code", "values": {"formation energy": -0.228}, "minus_measured": {"formation energy": 0.043}, "volume_above_measured_percent": -1.8, "vCPU_hours": 0.021, "longest_run": "Our DFT code, revPBE+D3 single point (2 atoms, 6×6×6 k-mesh, spin-polarised): 4 s on 4 vCPUs (Intel Xeon)"}, {"method": "rVV10", "program": "VASP 6.6.1", "values": {"formation energy": -0.251}, "minus_measured": {"formation energy": 0.02}, "volume_above_measured_percent": -4.8}, {"method": "vdW-DF-cx", "program": "VASP 6.6.1", "values": {"formation energy": -0.239}, "minus_measured": {"formation energy": 0.032}, "volume_above_measured_percent": -2.6}, {"method": "vdW-DF2", "program": "VASP 6.6.1", "values": {"formation energy": -0.323}, "minus_measured": {"formation energy": -0.052}, "volume_above_measured_percent": 0.4}, {"method": "vdW-DF3-opt2", "program": "VASP 6.6.1", "values": {"formation energy": -0.253}, "minus_measured": {"formation energy": 0.018}, "volume_above_measured_percent": -4.7}, {"method": "BEEF-vdW, with its ensemble's spread", "program": "VASP 6.6.1", "relaxed_again_from": "r²SCAN+rVV10", "uncertainty_of_the_calculation": {"formation energy": 0.12}, "values": {"formation energy": -0.214}, "minus_measured": {"formation energy": 0.057}}], "meta-GGAs": [{"method": "LAK", "program": "VASP 6.6.1", "values": {"formation energy": -0.298}, "minus_measured": {"formation energy": -0.027}, "volume_above_measured_percent": -3.5}, {"method": "MS2", "program": "VASP 6.6.1", "values": {"formation energy": -0.252}, "minus_measured": {"formation energy": 0.019}, "volume_above_measured_percent": -2.6}, {"method": "revTPSS", "program": "VASP 6.6.1", "notes": ["In our tests this functional took one or more elements, which it isn't run on, to energies that seem too low by over 0.1 eV per atom. A compound could do the same."], "values": {"formation energy": -0.221}, "minus_measured": {"formation energy": 0.05}, "volume_above_measured_percent": -0.6}, {"method": "r²SCAN", "program": "our DFT code", "values": {"formation energy": -0.257, "cohesive energy": 1.8}, "minus_measured": {"formation energy": 0.014, "cohesive energy": -0.02}, "volume_above_measured_percent": -1.1, "vCPU_hours": 0.021, "longest_run": "Our DFT code, r²SCAN relaxation (2 atoms, 9×9×9 k-mesh, 2 steps): 9 s on 4 vCPUs (AMD EPYC 7R43)"}, {"method": "r²SCAN", "program": "VASP 6.6.1", "values": {"formation energy": -0.258, "cohesive energy": 1.8}, "minus_measured": {"formation energy": 0.013, "cohesive energy": -0.02}, "volume_above_measured_percent": -0.9}, {"method": "r²SCAN", "program": "ABINIT 10.8.3", "values": {"formation energy": -0.251}, "minus_measured": {"formation energy": 0.02}, "volume_above_measured_percent": -0.2}, {"method": "r²SCAN+D3", "program": "our DFT code", "values": {"formation energy": -0.289}, "minus_measured": {"formation energy": -0.018}, "volume_above_measured_percent": -3.8, "vCPU_hours": 0.02, "longest_run": "Our DFT code, r²SCAN+D3 single point (2 atoms, 6×6×6 k-mesh, spin-polarised): 4 s on 4 vCPUs (Intel Xeon)"}, {"method": "r²SCAN+D4", "program": "our DFT code", "values": {"formation energy": -0.295}, "minus_measured": {"formation energy": -0.024}, "volume_above_measured_percent": -3.4, "vCPU_hours": 0.019, "longest_run": "Our DFT code, r²SCAN+D4 single point (2 atoms, 6×6×6 k-mesh, spin-polarised): 4 s on 4 vCPUs (Intel Xeon)"}, {"method": "r²SCAN+rVV10", "program": "our DFT code", "values": {"formation energy": -0.279, "cohesive energy": 1.86}, "minus_measured": {"formation energy": -0.008, "cohesive energy": 0.04}, "volume_above_measured_percent": -3.9, "vCPU_hours": 0.022, "longest_run": "Our DFT code, r²SCAN+rVV10 single point (2 atoms, 6×6×6 k-mesh, spin-polarised): 5 s on 4 vCPUs (Intel Xeon)"}], "hybrid functionals": [{"method": "B3LYP", "program": "our DFT code", "values": {"formation energy": -0.262}, "minus_measured": {"formation energy": 0.009}, "volume_above_measured_percent": 3.0, "vCPU_hours": 0.064, "longest_run": "Our DFT code, r²SCAN relaxation (2 atoms, 9×9×9 k-mesh, 2 steps): 9 s on 4 vCPUs (AMD EPYC 7R43)"}, {"method": "HSE06", "program": "our DFT code", "values": {"formation energy": -0.185}, "minus_measured": {"formation energy": 0.086}, "volume_above_measured_percent": -0.3, "vCPU_hours": 0.073, "longest_run": "Our DFT code, r²SCAN relaxation (2 atoms, 9×9×9 k-mesh, 2 steps): 9 s on 4 vCPUs (AMD EPYC 7R43)"}, {"method": "HSE06", "program": "VASP 6.6.1", "values": {"formation energy": -0.185}, "minus_measured": {"formation energy": 0.086}, "volume_above_measured_percent": -0.8}, {"method": "HSE06+D3", "program": "our DFT code", "values": {"formation energy": -0.281}, "minus_measured": {"formation energy": -0.01}, "volume_above_measured_percent": -8.8, "vCPU_hours": 0.079, "longest_run": "Our DFT code, HSE06+D3 relaxation (2 atoms, 4×4×4 k-mesh, 5 steps): 7 s on 16 vCPUs (Intel Xeon)"}, {"method": "HSEsol", "program": "our DFT code", "values": {"formation energy": -0.213}, "minus_measured": {"formation energy": 0.058}, "volume_above_measured_percent": -4.8, "vCPU_hours": 0.057, "longest_run": "Our DFT code, r²SCAN relaxation (2 atoms, 9×9×9 k-mesh, 2 steps): 9 s on 4 vCPUs (AMD EPYC 7R43)"}, {"method": "PBE0", "program": "our DFT code", "values": {"formation energy": -0.202}, "minus_measured": {"formation energy": 0.069}, "volume_above_measured_percent": -0.4, "vCPU_hours": 0.074, "longest_run": "Our DFT code, r²SCAN relaxation (2 atoms, 9×9×9 k-mesh, 2 steps): 9 s on 4 vCPUs (AMD EPYC 7R43)"}, {"method": "r²SCAN0", "program": "our DFT code", "values": {"formation energy": -0.265}, "minus_measured": {"formation energy": 0.006}, "volume_above_measured_percent": -1.7, "vCPU_hours": 0.078, "longest_run": "Our DFT code, r²SCAN relaxation (2 atoms, 9×9×9 k-mesh, 2 steps): 9 s on 4 vCPUs (AMD EPYC 7R43)"}, {"method": "r²SCANh", "program": "our DFT code", "values": {"formation energy": -0.26}, "minus_measured": {"formation energy": 0.011}, "volume_above_measured_percent": -1.1, "vCPU_hours": 0.064, "longest_run": "Our DFT code, r²SCAN relaxation (2 atoms, 9×9×9 k-mesh, 2 steps): 9 s on 4 vCPUs (AMD EPYC 7R43)"}], "the RPA": [{"method": "RPA", "program": "VASP 6.6.1", "structure_from": "r²SCAN+rVV10", "uncertainty_of_the_calculation": {"formation energy": 0.03}, "notes": ["The RPA's orbitals, r²SCAN's and not PBEsol's, were chosen here partly because they matched measured energies and volumes slightly better, in tests that may have included this crystal."], "values": {"formation energy": -0.28}, "minus_measured": {"formation energy": -0.01}}], "quantum Monte Carlo and coupled clusters": [{"method": "AFQMC", "program": "Our DFT code; VASP 6.6.1", "structure_from": "r²SCAN+rVV10", "uncertainty_of_the_calculation": {"cohesive energy": 0.06}, "notes": ["Our DFT code calculated the energy by auxiliary-field quantum Monte Carlo (AFQMC) for the structure that r²SCAN+rVV10 relaxed, in a supercell of 8 atoms at one k-point, with a basis made from PBEsol's orbitals. VASP carried it to the infinite crystal by the random-phase approximation (RPA) on Hartree–Fock orbitals."], "values": {"cohesive energy": 1.85}, "minus_measured": {"cohesive energy": 0.03}}, {"method": "diffusion Monte Carlo", "program": "QMCPACK 4.4.0; Quantum ESPRESSO 7.5", "structure_from": "r²SCAN+rVV10", "uncertainty_of_the_calculation": {"cohesive energy": 0.07}, "values": {"cohesive energy": 1.84}, "minus_measured": {"cohesive energy": 0.02}}]}, "without_a_value": [{"methods": ["SCAN in VASP"], "why": "Our set-up doesn't run it."}, {"methods": ["r²SCAN-L in VASP"], "why": "Our set-up doesn't run it."}, {"methods": ["OFR2 in VASP"], "why": "Our set-up doesn't run it."}]}